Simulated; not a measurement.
{"formula": "UN", "space_group": "Fm-3m", "property": "Sommerfeld coefficient", "units": {"Sommerfeld coefficient": "mJ/(mol K²)"}, "notes": ["A measured coefficient includes the enhancement of the electrons' mass by phonons and by spin fluctuations.", "The measured volume is a single paper's, mostly at room temperature, and other papers' can differ from it by 1 or 2%.", "A value from a ground state's bands leaves out spin–orbit coupling.", "The starting structure is a measured one from the Crystallography Open Database, with 2 atoms in the primitive cell.", "Each ground state has the lowest of a few collinear magnetic orders, which needn't be the real crystal's.", "A method without structure_from relaxed the crystal itself. Its time sums all of its runs on this crystal, with any search of magnetic orders. A method with structure_from starts from that ground state, whose runs its time leaves out, and so does one with relaxed_again_from, which then relaxes the crystal by its own method. Runs on elements and free atoms, which many crystals share, are mostly left out too. Machines differ, so like runs' times can differ severalfold. K-points are counted before symmetry."], "notes_on_several_methods": [{"methods": ["LDA's bands alone, averaged over about 0.1 eV", "AM05's bands alone, averaged over about 0.1 eV", "BLYP's bands alone, averaged over about 0.1 eV", "PBE's bands alone, averaged over about 0.1 eV", "PBEsol's bands alone, averaged over about 0.1 eV", "revPBE's bands alone, averaged over about 0.1 eV", "RPBE's bands alone, averaged over about 0.1 eV", "BEEF-vdW's bands alone, averaged over about 0.1 eV", "optB86b-vdW's bands alone, averaged over about 0.1 eV", "optB88-vdW's bands alone, averaged over about 0.1 eV", "PBE+D3's bands alone, averaged over about 0.1 eV", "rev-vdW-DF2's bands alone, averaged over about 0.1 eV", "revPBE+D3's bands alone, averaged over about 0.1 eV", "rVV10's bands alone, averaged over about 0.1 eV", "vdW-DF-cx's bands alone, averaged over about 0.1 eV", "vdW-DF2's bands alone, averaged over about 0.1 eV", "vdW-DF3-opt2's bands alone, averaged over about 0.1 eV", "LAK's bands alone, averaged over about 0.1 eV", "MS2's bands alone, averaged over about 0.1 eV", "OFR2's bands alone, averaged over about 0.1 eV", "revTPSS's bands alone, averaged over about 0.1 eV", "r²SCAN's bands alone, averaged over about 0.1 eV in VASP 6.6.1", "r²SCAN+D3's bands alone, averaged over about 0.1 eV", "r²SCAN+D4's bands alone, averaged over about 0.1 eV", "r²SCAN-L's bands alone, averaged over about 0.1 eV", "SCAN's bands alone, averaged over about 0.1 eV"], "note": "Spin–orbit coupling, which is left out, splits the 5f bands of uranium, and DFT can miss strong correlation in them, so the real states at the Fermi level may be quite different."}], "measured": [{"quantity": "Sommerfeld coefficient", "value": 49.6, "source": "quoted by Lu et al., arXiv:1005.5510, 2010"}], "calculated": {"the local density approximation": [{"method": "LDA's bands alone, averaged over about 0.1 eV", "program": "our DFT code", "qualified_as": {"Sommerfeld coefficient": "in its own ferromagnetic order"}, "values": {"Sommerfeld coefficient": 10.0}, "minus_measured": {"Sommerfeld coefficient": -39.6}, "volume_above_measured_percent": -6.3, "magnetic_order": "ferromagnetic", "vCPU_hours": 1.3, "longest_run": "Our DFT code, LDA relaxation (4 atoms, 4,000 k-points, spin-polarised, 6 steps): 2.3 min on 16 vCPUs (AMD EPYC)"}], "GGAs": [{"method": "AM05's bands alone, averaged over about 0.1 eV", "program": "VASP 6.6.1", "qualified_as": {"Sommerfeld coefficient": "in its own ferromagnetic order"}, "values": {"Sommerfeld coefficient": 10.1}, "minus_measured": {"Sommerfeld coefficient": -39.5}, "volume_above_measured_percent": -5.7, "magnetic_order": "ferromagnetic"}, {"method": "BLYP's bands alone, averaged over about 0.1 eV", "program": "our DFT code", "qualified_as": {"Sommerfeld coefficient": "in its own ferromagnetic order"}, "values": {"Sommerfeld coefficient": 9.07}, "minus_measured": {"Sommerfeld coefficient": -40.53}, "volume_above_measured_percent": 4.2, "magnetic_order": "ferromagnetic", "vCPU_hours": 0.58, "longest_run": "Our DFT code, BLYP relaxation (8 atoms, 324 k-points, spin-polarised, 6 steps): 53 s on 4 vCPUs (AMD EPYC)"}, {"method": "PBE's bands alone, averaged over about 0.1 eV", "program": "VASP 6.6.1", "qualified_as": {"Sommerfeld coefficient": "in its own ferromagnetic order"}, "values": {"Sommerfeld coefficient": 9.04}, "minus_measured": {"Sommerfeld coefficient": -40.56}, "volume_above_measured_percent": -1.6, "magnetic_order": "ferromagnetic"}, {"method": "PBE's bands alone, averaged over about 0.1 eV", "program": "our DFT code", "qualified_as": {"Sommerfeld coefficient": "in its own ferromagnetic order"}, "values": {"Sommerfeld coefficient": 9.0}, "minus_measured": {"Sommerfeld coefficient": -40.6}, "volume_above_measured_percent": -1.3, "magnetic_order": "ferromagnetic", "vCPU_hours": 0.59, "longest_run": "Our DFT code, PBE relaxation (8 atoms, 432 k-points, spin-polarised, 6 steps): 39 s on 16 vCPUs (AMD EPYC)"}, {"method": "PBEsol's bands alone, averaged over about 0.1 eV", "program": "our DFT code", "qualified_as": {"Sommerfeld coefficient": "in its own ferromagnetic order"}, "values": {"Sommerfeld coefficient": 9.63}, "minus_measured": {"Sommerfeld coefficient": -39.97}, "volume_above_measured_percent": -4.8, "magnetic_order": "ferromagnetic", "vCPU_hours": 0.78, "longest_run": "Our DFT code, PBEsol single point (8 atoms, 2,000 k-points, spin-polarised): 47 s on 16 vCPUs (Intel Xeon)"}, {"method": "PBEsol's bands alone, averaged over about 0.1 eV", "program": "VASP 6.6.1", "qualified_as": {"Sommerfeld coefficient": "in its own ferromagnetic order"}, "values": {"Sommerfeld coefficient": 9.55}, "minus_measured": {"Sommerfeld coefficient": -40.05}, "volume_above_measured_percent": -5.0, "magnetic_order": "ferromagnetic"}, {"method": "revPBE's bands alone, averaged over about 0.1 eV", "program": "our DFT code", "qualified_as": {"Sommerfeld coefficient": "in its own ferromagnetic order"}, "values": {"Sommerfeld coefficient": 8.77}, "minus_measured": {"Sommerfeld coefficient": -40.83}, "volume_above_measured_percent": 0.0, "magnetic_order": "ferromagnetic", "vCPU_hours": 0.71, "longest_run": "Our DFT code, revPBE relaxation (8 atoms, 432 k-points, spin-polarised, 6 steps): 46 s on 16 vCPUs (Intel Xeon)"}, {"method": "RPBE's bands alone, averaged over about 0.1 eV", "program": "our DFT code", "qualified_as": {"Sommerfeld coefficient": "in its own ferromagnetic order"}, "values": {"Sommerfeld coefficient": 8.72}, "minus_measured": {"Sommerfeld coefficient": -40.88}, "volume_above_measured_percent": 0.4, "magnetic_order": "ferromagnetic", "vCPU_hours": 0.69, "longest_run": "Our DFT code, RPBE relaxation (4 atoms, 4,000 k-points, spin-polarised, 5 steps): 70 s on 16 vCPUs (AMD EPYC)"}], "GGAs with dispersion forces": [{"method": "BEEF-vdW's bands alone, averaged over about 0.1 eV", "program": "VASP 6.6.1", "qualified_as": {"Sommerfeld coefficient": "in its own ferromagnetic order"}, "values": {"Sommerfeld coefficient": 7.57}, "minus_measured": {"Sommerfeld coefficient": -42.03}, "volume_above_measured_percent": 1.1, "magnetic_order": "ferromagnetic"}, {"method": "optB86b-vdW's bands alone, averaged over about 0.1 eV", "program": "VASP 6.6.1", "qualified_as": {"Sommerfeld coefficient": "in its own ferromagnetic order"}, "values": {"Sommerfeld coefficient": 9.18}, "minus_measured": {"Sommerfeld coefficient": -40.42}, "volume_above_measured_percent": -2.6, "magnetic_order": "ferromagnetic"}, {"method": "optB88-vdW's bands alone, averaged over about 0.1 eV", "program": "VASP 6.6.1", "qualified_as": {"Sommerfeld coefficient": "in its own ferromagnetic order"}, "values": {"Sommerfeld coefficient": 8.86}, "minus_measured": {"Sommerfeld coefficient": -40.74}, "volume_above_measured_percent": -0.7, "magnetic_order": "ferromagnetic"}, {"method": "PBE+D3's bands alone, averaged over about 0.1 eV", "program": "our DFT code", "qualified_as": {"Sommerfeld coefficient": "in its own ferromagnetic order"}, "values": {"Sommerfeld coefficient": 9.02}, "minus_measured": {"Sommerfeld coefficient": -40.58}, "volume_above_measured_percent": -3.7, "magnetic_order": "ferromagnetic", "vCPU_hours": 0.76, "longest_run": "Our DFT code, PBE+D3 single point (8 atoms, 2,000 k-points, spin-polarised): 54 s on 16 vCPUs (Intel Xeon)"}, {"method": "rev-vdW-DF2's bands alone, averaged over about 0.1 eV", "program": "VASP 6.6.1", "qualified_as": {"Sommerfeld coefficient": "in its own ferromagnetic order"}, "values": {"Sommerfeld coefficient": 9.19}, "minus_measured": {"Sommerfeld coefficient": -40.41}, "volume_above_measured_percent": -2.6, "magnetic_order": "ferromagnetic"}, {"method": "revPBE+D3's bands alone, averaged over about 0.1 eV", "program": "our DFT code", "qualified_as": {"Sommerfeld coefficient": "in its own ferromagnetic order"}, "values": {"Sommerfeld coefficient": 8.81}, "minus_measured": {"Sommerfeld coefficient": -40.79}, "volume_above_measured_percent": -4.6, "magnetic_order": "ferromagnetic", "vCPU_hours": 0.65, "longest_run": "Our DFT code, revPBE+D3 relaxation (4 atoms, 3,872 k-points, spin-polarised, 4 steps): 43 s on 16 vCPUs (Intel Xeon)"}, {"method": "rVV10's bands alone, averaged over about 0.1 eV", "program": "VASP 6.6.1", "qualified_as": {"Sommerfeld coefficient": "in its own ferromagnetic order"}, "values": {"Sommerfeld coefficient": 8.58}, "minus_measured": {"Sommerfeld coefficient": -41.02}, "volume_above_measured_percent": 2.2, "magnetic_order": "ferromagnetic"}, {"method": "vdW-DF-cx's bands alone, averaged over about 0.1 eV", "program": "VASP 6.6.1", "qualified_as": {"Sommerfeld coefficient": "in its own ferromagnetic order"}, "values": {"Sommerfeld coefficient": 9.22}, "minus_measured": {"Sommerfeld coefficient": -40.38}, "volume_above_measured_percent": -3.9, "magnetic_order": "ferromagnetic"}, {"method": "vdW-DF2's bands alone, averaged over about 0.1 eV", "program": "VASP 6.6.1", "qualified_as": {"Sommerfeld coefficient": "in its own ferromagnetic order"}, "values": {"Sommerfeld coefficient": 8.07}, "minus_measured": {"Sommerfeld coefficient": -41.53}, "volume_above_measured_percent": 8.7, "magnetic_order": "ferromagnetic, undecided"}, {"method": "vdW-DF3-opt2's bands alone, averaged over about 0.1 eV", "program": "VASP 6.6.1", "qualified_as": {"Sommerfeld coefficient": "in its own ferromagnetic order"}, "values": {"Sommerfeld coefficient": 9.19}, "minus_measured": {"Sommerfeld coefficient": -40.41}, "volume_above_measured_percent": -2.9, "magnetic_order": "ferromagnetic"}], "meta-GGAs": [{"method": "LAK's bands alone, averaged over about 0.1 eV", "program": "VASP 6.6.1", "qualified_as": {"Sommerfeld coefficient": "in its own antiferromagnetic order"}, "values": {"Sommerfeld coefficient": 2.58}, "minus_measured": {"Sommerfeld coefficient": -47.02}, "volume_above_measured_percent": 5.4, "magnetic_order": "antiferromagnetic"}, {"method": "MS2's bands alone, averaged over about 0.1 eV", "program": "VASP 6.6.1", "qualified_as": {"Sommerfeld coefficient": "in its own ferromagnetic order"}, "values": {"Sommerfeld coefficient": 7.67}, "minus_measured": {"Sommerfeld coefficient": -41.93}, "volume_above_measured_percent": -4.5, "magnetic_order": "ferromagnetic"}, {"method": "OFR2's bands alone, averaged over about 0.1 eV", "program": "VASP 6.6.1", "qualified_as": {"Sommerfeld coefficient": "in its own ferromagnetic order"}, "values": {"Sommerfeld coefficient": 6.76}, "minus_measured": {"Sommerfeld coefficient": -42.84}, "volume_above_measured_percent": -3.4, "magnetic_order": "ferromagnetic"}, {"method": "revTPSS's bands alone, averaged over about 0.1 eV", "program": "VASP 6.6.1", "qualified_as": {"Sommerfeld coefficient": "in its own ferromagnetic order"}, "values": {"Sommerfeld coefficient": 7.99}, "minus_measured": {"Sommerfeld coefficient": -41.61}, "volume_above_measured_percent": -3.5, "magnetic_order": "ferromagnetic"}, {"method": "r²SCAN's bands alone, averaged over about 0.1 eV", "program": "our DFT code", "qualified_as": {"Sommerfeld coefficient": "in its own antiferromagnetic order"}, "notes": ["DFT can miss strong correlation in the 5f bands of uranium, so the real states at the Fermi level may be quite different."], "values": {"Sommerfeld coefficient": 2.84}, "minus_measured": {"Sommerfeld coefficient": -46.76}, "volume_above_measured_percent": 1.2, "magnetic_order": "antiferromagnetic", "vCPU_hours": 1.3, "longest_run": "Our DFT code, r²SCAN relaxation (4 atoms, 4,000 k-points, spin-polarised, 4 steps): 80 s on 16 vCPUs (Intel Xeon)"}, {"method": "r²SCAN's bands alone, averaged over about 0.1 eV", "program": "VASP 6.6.1", "qualified_as": {"Sommerfeld coefficient": "in its own antiferromagnetic order"}, "values": {"Sommerfeld coefficient": 2.76}, "minus_measured": {"Sommerfeld coefficient": -46.84}, "volume_above_measured_percent": 0.8, "magnetic_order": "antiferromagnetic"}, {"method": "r²SCAN+D3's bands alone, averaged over about 0.1 eV", "program": "our DFT code", "qualified_as": {"Sommerfeld coefficient": "in its own antiferromagnetic order"}, "values": {"Sommerfeld coefficient": 2.94}, "minus_measured": {"Sommerfeld coefficient": -46.66}, "volume_above_measured_percent": 0.0, "magnetic_order": "antiferromagnetic", "vCPU_hours": 1.1, "longest_run": "Our DFT code, r²SCAN+D3 relaxation (4 atoms, 4,000 k-points, spin-polarised, 4 steps): 1.9 min on 16 vCPUs (Intel Xeon)"}, {"method": "r²SCAN+D4's bands alone, averaged over about 0.1 eV", "program": "our DFT code", "qualified_as": {"Sommerfeld coefficient": "in its own antiferromagnetic order"}, "values": {"Sommerfeld coefficient": 2.91}, "minus_measured": {"Sommerfeld coefficient": -46.69}, "volume_above_measured_percent": 0.3, "magnetic_order": "antiferromagnetic", "vCPU_hours": 0.86, "longest_run": "Our DFT code, r²SCAN+D4 relaxation (4 atoms, 4,000 k-points, spin-polarised, 4 steps): 66 s on 16 vCPUs (Intel Xeon)"}, {"method": "r²SCAN+rVV10's bands alone, averaged over about 0.1 eV", "program": "our DFT code", "qualified_as": {"Sommerfeld coefficient": "in its own antiferromagnetic order"}, "notes": ["DFT can miss strong correlation in the 5f bands of uranium, so the real states at the Fermi level may be quite different."], "values": {"Sommerfeld coefficient": 2.97}, "minus_measured": {"Sommerfeld coefficient": -46.63}, "volume_above_measured_percent": 0.1, "magnetic_order": "antiferromagnetic", "vCPU_hours": 1.2, "longest_run": "Our DFT code, r²SCAN+rVV10 relaxation (4 atoms, 864 k-points, spin-polarised, 6 steps): 88 s on 16 vCPUs (AMD EPYC)"}, {"method": "r²SCAN-L's bands alone, averaged over about 0.1 eV", "program": "VASP 6.6.1", "qualified_as": {"Sommerfeld coefficient": "in its own antiferromagnetic order"}, "values": {"Sommerfeld coefficient": 3.33}, "minus_measured": {"Sommerfeld coefficient": -46.27}, "volume_above_measured_percent": 2.2, "magnetic_order": "antiferromagnetic"}, {"method": "SCAN's bands alone, averaged over about 0.1 eV", "program": "VASP 6.6.1", "qualified_as": {"Sommerfeld coefficient": "in its own ferromagnetic order"}, "notes": ["In our first four compounds of uranium, SCAN in VASP lay unusually far from r²SCAN, by 0.6 to 0.9 eV per U and 3 to 5% in volume. We haven't checked whether that comes from the functional or from its PAW file, which was made for PBE."], "values": {"Sommerfeld coefficient": 8.59}, "minus_measured": {"Sommerfeld coefficient": -41.01}, "volume_above_measured_percent": -3.7, "magnetic_order": "ferromagnetic"}]}, "without_a_value": [{"methods": ["r²SCAN in ABINIT"], "why": "Our set-up doesn't run it."}], "notes_on_the_results": {"notes_on_several_methods": [{"methods": ["LAK's bands alone, averaged over about 0.1 eV", "r²SCAN's bands alone, averaged over about 0.1 eV", "r²SCAN+D3's bands alone, averaged over about 0.1 eV", "r²SCAN+D4's bands alone, averaged over about 0.1 eV", "r²SCAN+rVV10's bands alone, averaged over about 0.1 eV"], "note": "Its relaxed structure has space group R-3m."}]}}